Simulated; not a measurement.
{"formula": "TbScO3", "space_group": "Pnma", "property": "permittivity and refractive index", "units": {}, "notes": ["The starting structure is a measured one from the Crystallography Open Database, with 20 atoms in the primitive cell.", "Our PAW files hold the 4f electrons of Tb in the core, as those of a trivalent ion, so its 4f moments and levels are left out unless a method treats that shell by name.", "A method without structure_from relaxed the crystal itself. Its time sums all of its runs on this crystal, with any search of magnetic orders. A method with structure_from starts from that ground state, whose runs its time leaves out, and so does one with relaxed_again_from, which then relaxes the crystal by its own method. Runs on elements and free atoms, which many crystals share, are mostly left out too. Machines differ, so like runs' times can differ severalfold. K-points are counted before symmetry."], "measured": [{"quantity": "electronic permittivity", "value": 4.2, "conditions": "at or above room temperature, by infrared reflectivity, on a single crystal", "source": "Kamba et al., arXiv:1208.2119, 2012"}], "calculated": {"hybrid functionals": [{"method": "r²SCAN with independent particles and HSE06's gap", "program": "dft", "structure_from": "r²SCAN", "calculation": "an absorption spectrum", "qualified_as": {"electronic permittivity": "a mean over directions"}, "values": {"electronic permittivity": 4.01}, "minus_measured": {"electronic permittivity": -0.19}, "vCPU_hours": 0.82, "longest_run": "r²SCAN single point with independent-particle optics (20 atoms, 72 k-points, 96 empty bands): 5.5 min on 4 vCPUs (AMD EPYC)"}]}}